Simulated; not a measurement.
{"formula": "K3SmGa3B12S12I", "space_group": "P6_322", "property": "cell", "units": {"volume": "Å³ per atom", "a": "Å", "c": "Å"}, "notes": ["The measured volume is a single paper's, mostly at room temperature, and other papers' can differ from it by 1 or 2%.", "A calculated cell leaves out zero-point and thermal expansion, unless its method names them.", "The starting structure is a measured one from the Crystallography Open Database, with 64 atoms in the primitive cell.", "Our PAW files hold the 4f electrons of Sm in the core, as those of a trivalent ion, so its 4f moments and levels are left out unless a method treats that shell by name.", "A method without structure_from relaxed the crystal itself. Its time sums all of its runs on this crystal, with any search of magnetic orders. A method with structure_from starts from that ground state, whose runs its time leaves out, and so does one with relaxed_again_from, which then relaxes the crystal by its own method. Runs on elements and free atoms, which many crystals share, are mostly left out too. Machines differ, so like runs' times can differ severalfold. K-points are counted before symmetry."], "measured": [{"quantity": "volume", "value": 21.05, "conditions": "at an unlisted temperature", "source": "Guo et al., Chemical Communications, 2009; COD 7104623"}, {"quantity": "a", "value": 12.921, "conditions": "at an unlisted temperature", "source": "Guo et al., Chemical Communications, 2009; COD 7104623"}, {"quantity": "c", "value": 9.318, "conditions": "at an unlisted temperature", "source": "Guo et al., Chemical Communications, 2009; COD 7104623"}], "calculated": {"the local density approximation": [{"method": "LDA", "program": "our DFT code", "values": {"volume": 19.89, "a": 12.755, "c": 9.037}, "minus_measured": {"volume": -1.16, "a": -0.166, "c": -0.281}, "volume_above_measured_percent": -5.5, "vCPU_hours": 1.5, "longest_run": "Our DFT code, LDA relaxation (64 atoms, 12 k-points, 7 steps): 2.0 min on 16 vCPUs (AMD EPYC)"}], "GGAs": [{"method": "AM05", "program": "VASP 6.6.1", "values": {"volume": 21.13, "a": 13.01, "c": 9.225}, "minus_measured": {"volume": 0.08, "a": 0.089, "c": -0.093}, "volume_above_measured_percent": 0.4}, {"method": "BLYP", "program": "our DFT code", "values": {"volume": 22.62, "a": 13.235, "c": 9.544}, "minus_measured": {"volume": 1.57, "a": 0.314, "c": 0.226}, "volume_above_measured_percent": 7.5, "vCPU_hours": 1.8, "longest_run": "Our DFT code, BLYP relaxation (64 atoms, 12 k-points, 8 steps): 3.2 min on 16 vCPUs (AMD EPYC)"}, {"method": "PBE", "program": "VASP 6.6.1", "values": {"volume": 21.58, "a": 13.053, "c": 9.358}, "minus_measured": {"volume": 0.53, "a": 0.132, "c": 0.04}, "volume_above_measured_percent": 2.5}, {"method": "PBE", "program": "our DFT code", "values": {"volume": 21.59, "a": 13.056, "c": 9.36}, "minus_measured": {"volume": 0.54, "a": 0.135, "c": 0.042}, "volume_above_measured_percent": 2.6, "vCPU_hours": 2.3, "longest_run": "Our DFT code, PBE single point with band energies (64 atoms, 12 k-points, bands at 28 k-points): 4.3 min on 16 vCPUs (Intel Xeon)"}, {"method": "PBEsol", "program": "our DFT code", "values": {"volume": 20.73, "a": 12.935, "c": 9.156}, "minus_measured": {"volume": -0.32, "a": 0.014, "c": -0.162}, "volume_above_measured_percent": -1.5, "vCPU_hours": 2.1, "longest_run": "Our DFT code, PBEsol relaxation (64 atoms, 12 k-points, 6 steps): 2.8 min on 16 vCPUs (Intel Xeon)"}, {"method": "PBEsol", "program": "VASP 6.6.1", "values": {"volume": 20.74, "a": 12.936, "c": 9.159}, "minus_measured": {"volume": -0.31, "a": 0.015, "c": -0.159}, "volume_above_measured_percent": -1.5}, {"method": "revPBE", "program": "our DFT code", "values": {"volume": 22.33, "a": 13.205, "c": 9.462}, "minus_measured": {"volume": 1.28, "a": 0.284, "c": 0.144}, "volume_above_measured_percent": 6.1, "vCPU_hours": 2.4, "longest_run": "Our DFT code, revPBE relaxation (64 atoms, 12 k-points, 9 steps): 3.4 min on 16 vCPUs (AMD EPYC)"}, {"method": "RPBE", "program": "our DFT code", "values": {"volume": 22.49, "a": 13.227, "c": 9.5}, "minus_measured": {"volume": 1.44, "a": 0.306, "c": 0.182}, "volume_above_measured_percent": 6.8, "vCPU_hours": 1.9, "longest_run": "Our DFT code, RPBE single point with band energies (64 atoms, 12 k-points, bands at 28 k-points): 2.9 min on 16 vCPUs (Intel Xeon)"}], "GGAs with dispersion forces": [{"method": "BEEF-vdW", "program": "VASP 6.6.1", "values": {"volume": 21.57, "a": 13.006, "c": 9.424}, "minus_measured": {"volume": 0.52, "a": 0.085, "c": 0.106}, "volume_above_measured_percent": 2.5}, {"method": "optB86b-vdW", "program": "VASP 6.6.1", "values": {"volume": 20.77, "a": 12.853, "c": 9.291}, "minus_measured": {"volume": -0.28, "a": -0.068, "c": -0.027}, "volume_above_measured_percent": -1.3}, {"method": "optB88-vdW", "program": "VASP 6.6.1", "values": {"volume": 20.95, "a": 12.867, "c": 9.352}, "minus_measured": {"volume": -0.1, "a": -0.054, "c": 0.034}, "volume_above_measured_percent": -0.5}, {"method": "PBE+D3", "program": "our DFT code", "values": {"volume": 20.51, "a": 12.794, "c": 9.262}, "minus_measured": {"volume": -0.54, "a": -0.127, "c": -0.056}, "volume_above_measured_percent": -2.6, "vCPU_hours": 1.4, "longest_run": "Our DFT code, PBE+D3 relaxation (64 atoms, 12 k-points, 6 steps): 2.0 min on 16 vCPUs (Intel Xeon)"}, {"method": "rev-vdW-DF2", "program": "VASP 6.6.1", "values": {"volume": 20.83, "a": 12.874, "c": 9.288}, "minus_measured": {"volume": -0.22, "a": -0.047, "c": -0.03}, "volume_above_measured_percent": -1.1}, {"method": "revPBE+D3", "program": "our DFT code", "values": {"volume": 20.25, "a": 12.712, "c": 9.262}, "minus_measured": {"volume": -0.8, "a": -0.209, "c": -0.056}, "volume_above_measured_percent": -3.8, "vCPU_hours": 2.3, "longest_run": "Our DFT code, revPBE+D3 single point with band energies (64 atoms, 12 k-points, bands at 28 k-points): 3.2 min on 16 vCPUs (Intel Xeon)"}, {"method": "rVV10", "program": "VASP 6.6.1", "values": {"volume": 21.05, "a": 12.872, "c": 9.387}, "minus_measured": {"volume": 0.0, "a": -0.049, "c": 0.069}, "volume_above_measured_percent": 0.0}, {"method": "vdW-DF-cx", "program": "VASP 6.6.1", "values": {"volume": 20.77, "a": 12.885, "c": 9.243}, "minus_measured": {"volume": -0.28, "a": -0.036, "c": -0.075}, "volume_above_measured_percent": -1.4}, {"method": "vdW-DF2", "program": "VASP 6.6.1", "values": {"volume": 22.11, "a": 13.073, "c": 9.562}, "minus_measured": {"volume": 1.06, "a": 0.152, "c": 0.244}, "volume_above_measured_percent": 5.1}, {"method": "vdW-DF3-opt2", "program": "VASP 6.6.1", "values": {"volume": 20.68, "a": 12.848, "c": 9.259}, "minus_measured": {"volume": -0.37, "a": -0.073, "c": -0.059}, "volume_above_measured_percent": -1.8}], "meta-GGAs": [{"method": "LAK", "program": "VASP 6.6.1", "values": {"volume": 21.32, "a": 12.937, "c": 9.413}, "minus_measured": {"volume": 0.27, "a": 0.016, "c": 0.095}, "volume_above_measured_percent": 1.3}, {"method": "MS2", "program": "VASP 6.6.1", "values": {"volume": 21.04, "a": 12.925, "c": 9.306}, "minus_measured": {"volume": -0.01, "a": 0.004, "c": -0.012}, "volume_above_measured_percent": -0.1}, {"method": "revTPSS", "program": "VASP 6.6.1", "values": {"volume": 21.22, "a": 13.022, "c": 9.247}, "minus_measured": {"volume": 0.17, "a": 0.101, "c": -0.071}, "volume_above_measured_percent": 0.8}, {"method": "r²SCAN", "program": "our DFT code", "values": {"volume": 21.1, "a": 12.94, "c": 9.311}, "minus_measured": {"volume": 0.05, "a": 0.019, "c": -0.007}, "volume_above_measured_percent": 0.2}, {"method": "r²SCAN", "program": "VASP 6.6.1", "values": {"volume": 21.11, "a": 12.941, "c": 9.318}, "minus_measured": {"volume": 0.06, "a": 0.02, "c": 0.0}, "volume_above_measured_percent": 0.3}, {"method": "r²SCAN+D3", "program": "our DFT code", "values": {"volume": 20.61, "a": 12.813, "c": 9.278}, "minus_measured": {"volume": -0.44, "a": -0.108, "c": -0.04}, "volume_above_measured_percent": -2.1, "vCPU_hours": 0.84, "longest_run": "Our DFT code, r²SCAN+D3 relaxation (64 atoms, 12 k-points, 5 steps): 64 s on 16 vCPUs (Intel Xeon)"}, {"method": "r²SCAN+D4", "program": "our DFT code", "values": {"volume": 20.73, "a": 12.848, "c": 9.278}, "minus_measured": {"volume": -0.32, "a": -0.073, "c": -0.04}, "volume_above_measured_percent": -1.5, "vCPU_hours": 0.86, "longest_run": "Our DFT code, r²SCAN+D4 single point (64 atoms, 12 k-points, spin-polarised): 53 s on 16 vCPUs (AMD EPYC)"}, {"method": "r²SCAN+rVV10", "program": "our DFT code", "values": {"volume": 20.65, "a": 12.825, "c": 9.279}, "minus_measured": {"volume": -0.4, "a": -0.096, "c": -0.039}, "volume_above_measured_percent": -1.9}, {"method": "r²SCAN-L", "program": "VASP 6.6.1", "values": {"volume": 20.99, "a": 12.905, "c": 9.314}, "minus_measured": {"volume": -0.06, "a": -0.016, "c": -0.004}, "volume_above_measured_percent": -0.3}, {"method": "SCAN", "program": "VASP 6.6.1", "values": {"volume": 20.94, "a": 12.909, "c": 9.285}, "minus_measured": {"volume": -0.11, "a": -0.012, "c": -0.033}, "volume_above_measured_percent": -0.5}], "hybrid functionals": [{"method": "B3LYP", "program": "our DFT code", "values": {"volume": 21.96, "a": 13.077, "c": 9.49}, "minus_measured": {"volume": 0.91, "a": 0.156, "c": 0.172}, "volume_above_measured_percent": 4.3, "vCPU_hours": 20, "longest_run": "Our DFT code, B3LYP relaxation (64 atoms, 2×2×2 k-mesh, 5 steps): 21 min on 32 vCPUs (Intel Xeon)"}, {"method": "HSE06", "program": "our DFT code", "values": {"volume": 21.21, "a": 12.956, "c": 9.337}, "minus_measured": {"volume": 0.16, "a": 0.035, "c": 0.019}, "volume_above_measured_percent": 0.7}, {"method": "HSE06+D3", "program": "our DFT code", "values": {"volume": 20.03, "a": 12.668, "c": 9.225}, "minus_measured": {"volume": -1.02, "a": -0.253, "c": -0.093}, "volume_above_measured_percent": -4.8, "vCPU_hours": 11, "longest_run": "Our DFT code, HSE06+D3 relaxation (64 atoms, 2×2×2 k-mesh, 5 steps): 13 min on 32 vCPUs (AMD EPYC)"}, {"method": "HSEsol", "program": "our DFT code", "values": {"volume": 20.64, "a": 12.865, "c": 9.214}, "minus_measured": {"volume": -0.41, "a": -0.056, "c": -0.104}, "volume_above_measured_percent": -2.0, "vCPU_hours": 30, "longest_run": "Our DFT code, HSEsol relaxation (64 atoms, 2×2×2 k-mesh, 5 steps): 41 min on 32 vCPUs (Intel Xeon)"}, {"method": "PBE0", "program": "our DFT code", "values": {"volume": 21.17, "a": 12.948, "c": 9.333}, "minus_measured": {"volume": 0.12, "a": 0.027, "c": 0.015}, "volume_above_measured_percent": 0.6, "vCPU_hours": 17, "longest_run": "Our DFT code, PBE0 relaxation (64 atoms, 2×2×2 k-mesh, 5 steps): 16 min on 32 vCPUs (AMD EPYC)"}, {"method": "r²SCAN0", "program": "our DFT code", "values": {"volume": 20.9, "a": 12.882, "c": 9.307}, "minus_measured": {"volume": -0.15, "a": -0.039, "c": -0.011}, "volume_above_measured_percent": -0.7, "vCPU_hours": 14, "longest_run": "Our DFT code, r²SCAN0 relaxation (64 atoms, 2×2×2 k-mesh, 5 steps): 17 min on 32 vCPUs (AMD EPYC)"}, {"method": "r²SCANh", "program": "our DFT code", "values": {"volume": 21.03, "a": 12.917, "c": 9.313}, "minus_measured": {"volume": -0.02, "a": -0.004, "c": -0.005}, "volume_above_measured_percent": -0.1, "vCPU_hours": 13, "longest_run": "Our DFT code, r²SCANh relaxation (64 atoms, 2×2×2 k-mesh, 4 steps): 17 min on 32 vCPUs (Intel Xeon)"}]}, "without_a_value": [{"methods": ["HSE06 in VASP"], "why": "Our set-up doesn't run it."}, {"methods": ["r²SCAN in ABINIT"], "why": "Our set-up doesn't run it."}, {"methods": ["OFR2 in VASP"], "why": "Our set-up doesn't run it."}]}